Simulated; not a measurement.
{"formula": "EuB6", "space_group": "Pm-3m", "property": "cell", "units": {"volume": "Å³ per atom", "a": "Å"}, "notes": ["The measured volume is a single paper's, mostly at room temperature, and other papers' can differ from it by 1 or 2%.", "A calculated cell leaves out zero-point and thermal expansion, unless its method names them.", "The starting structure is a measured one from the Crystallography Open Database, with 7 atoms in the primitive cell.", "Each ground state has the lowest of a few collinear magnetic orders, which needn't be the real crystal's.", "A method without structure_from relaxed the crystal itself. Its time sums all of its runs on this crystal, with any search of magnetic orders. A method with structure_from starts from that ground state, whose runs its time leaves out, and so does one with relaxed_again_from, which then relaxes the crystal by its own method. Runs on elements and free atoms, which many crystals share, are mostly left out too. Machines differ, so like runs' times can differ severalfold. K-points are counted before symmetry."], "notes_on_several_methods": [{"methods": ["r²SCAN", "r²SCAN+D3", "r²SCAN+D4", "r²SCAN+rVV10"], "note": "r²SCAN puts Eu's filled 4f levels too high, which narrows the gap of a compound of divalent Eu or closes it, and its volume can be 5% too small. It also binds trivalent Eu too weakly, by about 0.6 eV for each Eu atom beyond its usual error, in our test against measurement."}], "measured": [{"quantity": "volume", "value": 10.51, "conditions": "at an unlisted temperature", "source": "Tarascon et al., Solid State Communications, 1981; COD 1008905"}, {"quantity": "a", "value": 4.19, "conditions": "at an unlisted temperature", "source": "Tarascon et al., Solid State Communications, 1981; COD 1008905"}], "calculated": {"the local density approximation": [{"method": "LDA", "program": "our DFT code", "values": {"volume": 9.76, "a": 4.089}, "minus_measured": {"volume": -0.75, "a": -0.101}, "volume_above_measured_percent": -7.1, "magnetic_order": "antiferromagnetic", "vCPU_hours": 0.15, "longest_run": "Our DFT code, LDA single point with band energies (14 atoms, 864 k-points, bands at 160 k-points, spin-polarised): 16 s on 16 vCPUs (Intel Xeon)"}], "GGAs": [{"method": "AM05", "program": "VASP 6.6.1", "values": {"volume": 10.04, "a": 4.126}, "minus_measured": {"volume": -0.47, "a": -0.064}, "volume_above_measured_percent": -4.5, "magnetic_order": "antiferromagnetic, undecided"}, {"method": "BLYP", "program": "our DFT code", "values": {"volume": 10.48, "a": 4.186}, "minus_measured": {"volume": -0.03, "a": -0.004}, "volume_above_measured_percent": -0.3, "magnetic_order": "ferromagnetic, undecided", "vCPU_hours": 0.077, "longest_run": "Our DFT code, BLYP single point (14 atoms, 686 k-points, spin-polarised): 20 s on 4 vCPUs (AMD EPYC)"}, {"method": "PBE", "program": "VASP 6.6.1", "values": {"volume": 10.24, "a": 4.154}, "minus_measured": {"volume": -0.27, "a": -0.036}, "volume_above_measured_percent": -2.6, "magnetic_order": "ferromagnetic, undecided"}, {"method": "PBE", "program": "our DFT code", "values": {"volume": 10.25, "a": 4.155}, "minus_measured": {"volume": -0.26, "a": -0.035}, "volume_above_measured_percent": -2.5, "magnetic_order": "ferromagnetic, undecided", "vCPU_hours": 0.076, "longest_run": "Our DFT code, PBE single point (14 atoms, 686 k-points, spin-polarised): 20 s on 4 vCPUs (AMD EPYC)"}, {"method": "PBEsol", "program": "our DFT code", "notes": ["PBEsol puts Eu's filled 4f levels too high, which narrows the gap of a compound of divalent Eu or closes it, and its volume can be 10% too small."], "values": {"volume": 10.04, "a": 4.126}, "minus_measured": {"volume": -0.47, "a": -0.064}, "volume_above_measured_percent": -4.5, "magnetic_order": "ferromagnetic, undecided", "vCPU_hours": 0.07, "longest_run": "Our DFT code, PBEsol single point (14 atoms, 686 k-points, spin-polarised): 21 s on 4 vCPUs (AMD EPYC)"}, {"method": "PBEsol", "program": "VASP 6.6.1", "values": {"volume": 10.03, "a": 4.125}, "minus_measured": {"volume": -0.48, "a": -0.065}, "volume_above_measured_percent": -4.6, "magnetic_order": "antiferromagnetic, undecided"}, {"method": "revPBE", "program": "our DFT code", "values": {"volume": 10.44, "a": 4.18}, "minus_measured": {"volume": -0.07, "a": -0.01}, "volume_above_measured_percent": -0.7, "magnetic_order": "ferromagnetic, undecided", "vCPU_hours": 0.079, "longest_run": "Our DFT code, revPBE single point (14 atoms, 686 k-points, spin-polarised): 20 s on 4 vCPUs (AMD EPYC)"}, {"method": "RPBE", "program": "our DFT code", "values": {"volume": 10.49, "a": 4.188}, "minus_measured": {"volume": -0.02, "a": -0.002}, "volume_above_measured_percent": -0.1, "magnetic_order": "ferromagnetic, undecided", "vCPU_hours": 0.072, "longest_run": "Our DFT code, RPBE single point (14 atoms, 686 k-points, spin-polarised): 20 s on 4 vCPUs (AMD EPYC)"}, {"method": "PBEsol, at 300 K with vibrations, on the crystal relaxed again in that", "program": "Our DFT code; the learned potential PET-OMat", "relaxed_again_from": "r²SCAN", "calculation": "quasi-harmonic phonons", "magnetic_order_of_its_ground_state": "ferromagnetic, undecided", "notes": ["Learned potentials only chose its wavevectors and screened its stability."], "values": {"volume": 10.17}, "details": {"volume": "and 10.04 without them"}, "minus_measured": {"volume": -0.34}, "vCPU_hours": 4.9, "longest_run": "Our DFT code, PBEsol single point (28 atoms, 96 k-points, spin-polarised): 2.0 min on 16 vCPUs (AMD EPYC)"}], "GGAs with dispersion forces": [{"method": "BEEF-vdW", "program": "VASP 6.6.1", "values": {"volume": 10.33, "a": 4.166}, "minus_measured": {"volume": -0.18, "a": -0.024}, "volume_above_measured_percent": -1.7, "magnetic_order": "ferromagnetic, undecided"}, {"method": "optB86b-vdW", "program": "VASP 6.6.1", "values": {"volume": 10.17, "a": 4.145}, "minus_measured": {"volume": -0.34, "a": -0.045}, "volume_above_measured_percent": -3.2, "magnetic_order": "ferromagnetic, undecided"}, {"method": "optB88-vdW", "program": "VASP 6.6.1", "values": {"volume": 10.22, "a": 4.151}, "minus_measured": {"volume": -0.29, "a": -0.039}, "volume_above_measured_percent": -2.8, "magnetic_order": "ferromagnetic, undecided"}, {"method": "PBE+D3", "program": "our DFT code", "values": {"volume": 10.0, "a": 4.122}, "minus_measured": {"volume": -0.51, "a": -0.068}, "volume_above_measured_percent": -4.8, "magnetic_order": "ferromagnetic, undecided", "vCPU_hours": 0.067, "longest_run": "Our DFT code, PBE+D3 single point (14 atoms, 686 k-points, spin-polarised): 24 s on 4 vCPUs (AMD EPYC)"}, {"method": "rev-vdW-DF2", "program": "VASP 6.6.1", "values": {"volume": 10.14, "a": 4.14}, "minus_measured": {"volume": -0.37, "a": -0.05}, "volume_above_measured_percent": -3.5, "magnetic_order": "ferromagnetic, undecided"}, {"method": "revPBE+D3", "program": "our DFT code", "values": {"volume": 9.96, "a": 4.116}, "minus_measured": {"volume": -0.55, "a": -0.074}, "volume_above_measured_percent": -5.2, "magnetic_order": "ferromagnetic, undecided", "vCPU_hours": 0.073, "longest_run": "Our DFT code, revPBE+D3 single point (14 atoms, 686 k-points, spin-polarised): 21 s on 4 vCPUs (AMD EPYC)"}, {"method": "rVV10", "program": "VASP 6.6.1", "values": {"volume": 10.22, "a": 4.152}, "minus_measured": {"volume": -0.29, "a": -0.038}, "volume_above_measured_percent": -2.7, "magnetic_order": "ferromagnetic, undecided"}, {"method": "vdW-DF-cx", "program": "VASP 6.6.1", "values": {"volume": 10.17, "a": 4.144}, "minus_measured": {"volume": -0.34, "a": -0.046}, "volume_above_measured_percent": -3.2, "magnetic_order": "ferromagnetic, undecided"}, {"method": "vdW-DF2", "program": "VASP 6.6.1", "values": {"volume": 10.5, "a": 4.189}, "minus_measured": {"volume": -0.01, "a": -0.001}, "volume_above_measured_percent": -0.1, "magnetic_order": "ferromagnetic, undecided"}, {"method": "vdW-DF3-opt2", "program": "VASP 6.6.1", "values": {"volume": 10.1, "a": 4.135}, "minus_measured": {"volume": -0.41, "a": -0.055}, "volume_above_measured_percent": -3.9, "magnetic_order": "ferromagnetic, undecided"}], "meta-GGAs": [{"method": "LAK", "program": "VASP 6.6.1", "values": {"volume": 10.39, "a": 4.174}, "minus_measured": {"volume": -0.12, "a": -0.016}, "volume_above_measured_percent": -1.2, "magnetic_order": "ferromagnetic, undecided"}, {"method": "r²SCAN", "program": "our DFT code", "values": {"volume": 10.23, "a": 4.153}, "minus_measured": {"volume": -0.28, "a": -0.037}, "volume_above_measured_percent": -2.6, "magnetic_order": "ferromagnetic, undecided", "vCPU_hours": 0.18, "longest_run": "Our DFT code, r²SCAN single point (14 atoms, 686 k-points, spin-polarised): 23 s on 16 vCPUs (Intel Xeon)"}, {"method": "r²SCAN", "program": "VASP 6.6.1", "values": {"volume": 10.21, "a": 4.149}, "minus_measured": {"volume": -0.3, "a": -0.041}, "volume_above_measured_percent": -2.9, "magnetic_order": "ferromagnetic, undecided"}, {"method": "r²SCAN", "program": "ABINIT 10.8.3", "values": {"volume": 10.22, "a": 4.151}, "minus_measured": {"volume": -0.29, "a": -0.039}, "volume_above_measured_percent": -2.8, "magnetic_order": "ferromagnetic, undecided"}, {"method": "r²SCAN+D3", "program": "our DFT code", "values": {"volume": 10.11, "a": 4.137}, "minus_measured": {"volume": -0.4, "a": -0.053}, "volume_above_measured_percent": -3.8, "magnetic_order": "ferromagnetic, undecided", "vCPU_hours": 0.19, "longest_run": "Our DFT code, r²SCAN+D3 single point (14 atoms, 686 k-points, spin-polarised): 20 s on 16 vCPUs (Intel Xeon)"}, {"method": "r²SCAN+D4", "program": "our DFT code", "values": {"volume": 10.14, "a": 4.14}, "minus_measured": {"volume": -0.37, "a": -0.05}, "volume_above_measured_percent": -3.5, "magnetic_order": "ferromagnetic, undecided", "vCPU_hours": 0.2, "longest_run": "Our DFT code, r²SCAN+D4 single point (14 atoms, 686 k-points, spin-polarised): 26 s on 16 vCPUs (AMD EPYC)"}, {"method": "r²SCAN+rVV10", "program": "our DFT code", "values": {"volume": 10.17, "a": 4.145}, "minus_measured": {"volume": -0.34, "a": -0.045}, "volume_above_measured_percent": -3.2, "magnetic_order": "ferromagnetic", "vCPU_hours": 0.27, "longest_run": "Our DFT code, r²SCAN+rVV10 single point (14 atoms, 216 k-points, spin-polarised, light settings): 28 s on 4 vCPUs (Intel Xeon)"}, {"method": "r²SCAN, at 300 K with vibrations", "program": "Our DFT code; the learned potential PET-OMat", "structure_from": "r²SCAN", "calculation": "quasi-harmonic phonons", "magnetic_order_of_its_ground_state": "ferromagnetic, undecided", "notes": ["Learned potentials only chose its wavevectors and screened its stability."], "values": {"volume": 10.37}, "details": {"volume": "and 10.23 without them"}, "minus_measured": {"volume": -0.14}, "vCPU_hours": 8.4, "longest_run": "Our DFT code, r²SCAN single point (28 atoms, 96 k-points, spin-polarised): 3.0 min on 16 vCPUs (AMD EPYC)"}], "hybrid functionals": [{"method": "B3LYP", "program": "our DFT code", "values": {"volume": 10.48, "a": 4.186}, "minus_measured": {"volume": -0.03, "a": -0.004}, "volume_above_measured_percent": -0.3, "magnetic_order": "ferromagnetic", "vCPU_hours": 5.9, "longest_run": "Our DFT code, B3LYP relaxation (14 atoms, 128 k-points, spin-polarised, 6 steps): 7.2 min on 16 vCPUs (Intel Xeon)"}, {"method": "HSE06", "program": "our DFT code", "values": {"volume": 10.34, "a": 4.167}, "minus_measured": {"volume": -0.17, "a": -0.023}, "volume_above_measured_percent": -1.6, "magnetic_order": "ferromagnetic, undecided", "vCPU_hours": 3.4, "longest_run": "Our DFT code, HSE06 relaxation (14 atoms, 128 k-points, spin-polarised, 5 steps): 5.2 min on 16 vCPUs (AMD EPYC)"}, {"method": "HSE06+D3", "program": "our DFT code", "values": {"volume": 10.05, "a": 4.128}, "minus_measured": {"volume": -0.46, "a": -0.062}, "volume_above_measured_percent": -4.4, "magnetic_order": "ferromagnetic, undecided", "vCPU_hours": 2.3, "longest_run": "Our DFT code, HSE06+D3 relaxation (14 atoms, 128 k-points, spin-polarised, 5 steps): 3.5 min on 16 vCPUs (AMD EPYC)"}, {"method": "HSEsol", "program": "our DFT code", "values": {"volume": 10.18, "a": 4.146}, "minus_measured": {"volume": -0.33, "a": -0.044}, "volume_above_measured_percent": -3.1, "magnetic_order": "ferromagnetic, undecided", "vCPU_hours": 2.8, "longest_run": "Our DFT code, HSEsol relaxation (14 atoms, 128 k-points, spin-polarised, 4 steps): 2.8 min on 16 vCPUs (AMD EPYC)"}, {"method": "PBE0", "program": "our DFT code", "values": {"volume": 10.34, "a": 4.167}, "minus_measured": {"volume": -0.17, "a": -0.023}, "volume_above_measured_percent": -1.6, "magnetic_order": "ferromagnetic", "vCPU_hours": 4.0, "longest_run": "Our DFT code, PBE0 relaxation (14 atoms, 128 k-points, spin-polarised, 5 steps): 3.6 min on 16 vCPUs (AMD EPYC)"}, {"method": "r²SCAN0", "program": "our DFT code", "values": {"volume": 10.33, "a": 4.166}, "minus_measured": {"volume": -0.18, "a": -0.024}, "volume_above_measured_percent": -1.7, "magnetic_order": "ferromagnetic", "vCPU_hours": 6.6, "longest_run": "Our DFT code, r²SCAN0 relaxation (14 atoms, 128 k-points, spin-polarised, 5 steps): 9.8 min on 16 vCPUs (Intel Xeon)"}, {"method": "r²SCANh", "program": "our DFT code", "values": {"volume": 10.29, "a": 4.161}, "minus_measured": {"volume": -0.22, "a": -0.029}, "volume_above_measured_percent": -2.1, "magnetic_order": "ferromagnetic, undecided", "vCPU_hours": 3.4, "longest_run": "Our DFT code, r²SCANh relaxation (14 atoms, 128 k-points, spin-polarised, 4 steps): 5.6 min on 16 vCPUs (Intel Xeon)"}]}, "without_a_value": [{"methods": ["SCAN in VASP"], "why": "Our set-up doesn't run it."}, {"methods": ["revTPSS in VASP"], "why": "Our set-up doesn't run it."}, {"methods": ["MS2 in VASP"], "why": "Our set-up doesn't run it."}, {"methods": ["r²SCAN-L in VASP"], "why": "Our set-up doesn't run it."}, {"methods": ["OFR2 in VASP"], "why": "Our set-up doesn't run it."}, {"methods": ["AFQMC on the volume, on r²SCAN in our DFT code"], "why": "Our set-up doesn't run it: AFQMC isn't set up for Eu, for want of an atomic dataset with which its Hartree–Fock and RPA parts are known to be sound."}]}